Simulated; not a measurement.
{"formula": "BiSCl", "space_group": "Pnma", "property": "cell", "units": {"volume": "Å³ per atom", "a": "Å", "b": "Å", "c": "Å"}, "notes": ["The measured volume is a single paper's, mostly at room temperature, and other papers' can differ from it by 1 or 2%.", "A calculated cell leaves out zero-point and thermal expansion, unless its method names them.", "The starting structure is a measured one from the Crystallography Open Database, with 12 atoms in the primitive cell.", "A method without structure_from relaxed the crystal itself. Its time sums all of its runs on this crystal, with any search of magnetic orders. A method with structure_from starts from that ground state, whose runs its time leaves out, and so does one with relaxed_again_from, which then relaxes the crystal by its own method. Runs on elements and free atoms, which many crystals share, are mostly left out too. Machines differ, so like runs' times can differ severalfold. K-points are counted before symmetry."], "caution": "Some of these results are doubtful; see the notes after them.", "measured": [{"quantity": "volume", "value": 25.78, "conditions": "at an unlisted temperature", "source": "Voutsas and Rentzeperis, Zeitschrift für Kristallographie 152, 109, 1980; COD 8103601"}, {"quantity": "a", "value": 7.751, "conditions": "at an unlisted temperature", "source": "Voutsas and Rentzeperis, Zeitschrift für Kristallographie 152, 109, 1980; COD 8103601"}, {"quantity": "b", "value": 3.995, "conditions": "at an unlisted temperature", "source": "Voutsas and Rentzeperis, Zeitschrift für Kristallographie 152, 109, 1980; COD 8103601"}, {"quantity": "c", "value": 9.992, "conditions": "at an unlisted temperature", "source": "Voutsas and Rentzeperis, Zeitschrift für Kristallographie 152, 109, 1980; COD 8103601"}], "calculated": {"the local density approximation": [{"method": "LDA", "program": "our DFT code", "values": {"volume": 24.06, "a": 7.572, "b": 3.93, "c": 9.702}, "minus_measured": {"volume": -1.72, "a": -0.179, "b": -0.065, "c": -0.29}, "volume_above_measured_percent": -6.7, "vCPU_hours": 0.062, "longest_run": "Our DFT code, LDA relaxation (12 atoms, 36 k-points, 10 steps): 11 s on 4 vCPUs (AMD EPYC)"}], "GGAs": [{"method": "AM05", "program": "VASP 6.6.1", "caution": "Some of these results are doubtful; see the notes after them.", "values": {"volume": 29.02, "a": 7.598, "b": 3.932, "c": 11.658}, "minus_measured": {"volume": 3.24, "a": -0.153, "b": -0.063, "c": 1.666}, "volume_above_measured_percent": 12.6}, {"method": "BLYP", "program": "our DFT code", "caution": "Some of these results are doubtful; see the notes after them.", "values": {"volume": 36.73}, "minus_measured": {"volume": 10.95}, "volume_above_measured_percent": 42.4, "vCPU_hours": 0.082, "longest_run": "Our DFT code, BLYP relaxation (12 atoms, 36 k-points, 13 steps): 22 s on 4 vCPUs (AMD EPYC)"}, {"method": "PBE", "program": "VASP 6.6.1", "caution": "Some of these results are doubtful; see the notes after them.", "values": {"volume": 30.07, "a": 7.676, "b": 3.99, "c": 11.78}, "minus_measured": {"volume": 4.29, "a": -0.075, "b": -0.005, "c": 1.788}, "volume_above_measured_percent": 16.6}, {"method": "PBE", "program": "our DFT code", "caution": "Some of these results are doubtful; see the notes after them.", "values": {"volume": 29.97, "a": 7.685, "b": 3.991, "c": 11.722}, "minus_measured": {"volume": 4.19, "a": -0.066, "b": -0.004, "c": 1.73}, "volume_above_measured_percent": 16.2, "vCPU_hours": 0.098, "longest_run": "Our DFT code, PBE relaxation (12 atoms, 36 k-points, 16 steps): 23 s on 4 vCPUs (AMD EPYC)"}, {"method": "PBEsol", "program": "our DFT code", "values": {"volume": 25.48, "a": 7.701, "b": 3.954, "c": 10.042}, "minus_measured": {"volume": -0.3, "a": -0.05, "b": -0.041, "c": 0.05}, "volume_above_measured_percent": -1.2, "vCPU_hours": 0.071, "longest_run": "Our DFT code, PBEsol relaxation (12 atoms, 36 k-points, 10 steps): 13 s on 4 vCPUs (AMD EPYC)"}, {"method": "PBEsol", "program": "VASP 6.6.1", "values": {"volume": 25.53, "a": 7.702, "b": 3.954, "c": 10.059}, "minus_measured": {"volume": -0.25, "a": -0.049, "b": -0.041, "c": 0.067}, "volume_above_measured_percent": -1.0}, {"method": "revPBE", "program": "our DFT code", "caution": "Some of these results are doubtful; see the notes after them.", "values": {"volume": 36.75}, "minus_measured": {"volume": 10.97}, "volume_above_measured_percent": 42.5, "vCPU_hours": 0.13, "longest_run": "Our DFT code, revPBE relaxation (12 atoms, 36 k-points, 13 steps): 23 s on 4 vCPUs (AMD EPYC)"}, {"method": "RPBE", "program": "our DFT code", "caution": "Some of these results are doubtful; see the notes after them.", "values": {"volume": 38.14}, "minus_measured": {"volume": 12.36}, "volume_above_measured_percent": 47.9, "vCPU_hours": 0.099, "longest_run": "Our DFT code, RPBE relaxation (12 atoms, 36 k-points, 16 steps): 31 s on 4 vCPUs (AMD EPYC)"}], "GGAs with dispersion forces": [{"method": "BEEF-vdW", "program": "VASP 6.6.1", "values": {"volume": 29.61, "a": 7.656, "b": 4.03, "c": 11.519}, "minus_measured": {"volume": 3.83, "a": -0.095, "b": 0.035, "c": 1.527}, "volume_above_measured_percent": 14.9}, {"method": "optB86b-vdW", "program": "VASP 6.6.1", "values": {"volume": 25.67, "a": 7.804, "b": 3.993, "c": 9.887}, "minus_measured": {"volume": -0.11, "a": 0.053, "b": -0.002, "c": -0.105}, "volume_above_measured_percent": -0.4}, {"method": "optB88-vdW", "program": "VASP 6.6.1", "values": {"volume": 26.22, "a": 7.862, "b": 4.022, "c": 9.952}, "minus_measured": {"volume": 0.44, "a": 0.111, "b": 0.027, "c": -0.04}, "volume_above_measured_percent": 1.7}, {"method": "PBE+D3", "program": "our DFT code", "values": {"volume": 25.31, "a": 7.792, "b": 3.991, "c": 9.769}, "minus_measured": {"volume": -0.47, "a": 0.041, "b": -0.004, "c": -0.223}, "volume_above_measured_percent": -1.8, "vCPU_hours": 0.096, "longest_run": "Our DFT code, PBE+D3 relaxation (12 atoms, 36 k-points, 10 steps): 13 s on 4 vCPUs (AMD EPYC)"}, {"method": "rev-vdW-DF2", "program": "VASP 6.6.1", "values": {"volume": 25.83, "a": 7.812, "b": 4.001, "c": 9.918}, "minus_measured": {"volume": 0.05, "a": 0.061, "b": 0.006, "c": -0.074}, "volume_above_measured_percent": 0.2}, {"method": "revPBE+D3", "program": "our DFT code", "values": {"volume": 24.6, "a": 7.756, "b": 3.986, "c": 9.549}, "minus_measured": {"volume": -1.18, "a": 0.005, "b": -0.009, "c": -0.443}, "volume_above_measured_percent": -4.6, "vCPU_hours": 0.067, "longest_run": "Our DFT code, revPBE+D3 relaxation (12 atoms, 36 k-points, 10 steps): 13 s on 4 vCPUs (AMD EPYC)"}, {"method": "rVV10", "program": "VASP 6.6.1", "values": {"volume": 26.38, "a": 7.855, "b": 4.053, "c": 9.943}, "minus_measured": {"volume": 0.6, "a": 0.104, "b": 0.058, "c": -0.049}, "volume_above_measured_percent": 2.3}, {"method": "vdW-DF-cx", "program": "VASP 6.6.1", "values": {"volume": 25.22, "a": 7.756, "b": 3.97, "c": 9.829}, "minus_measured": {"volume": -0.56, "a": 0.005, "b": -0.025, "c": -0.163}, "volume_above_measured_percent": -2.2}, {"method": "vdW-DF2", "program": "VASP 6.6.1", "values": {"volume": 29.22, "a": 8.069, "b": 4.146, "c": 10.48}, "minus_measured": {"volume": 3.44, "a": 0.318, "b": 0.151, "c": 0.488}, "volume_above_measured_percent": 13.3}, {"method": "vdW-DF3-opt2", "program": "VASP 6.6.1", "values": {"volume": 25.53, "a": 7.78, "b": 3.995, "c": 9.856}, "minus_measured": {"volume": -0.25, "a": 0.029, "b": 0.0, "c": -0.136}, "volume_above_measured_percent": -1.0}], "meta-GGAs": [{"method": "LAK", "program": "VASP 6.6.1", "values": {"volume": 27.98, "a": 7.857, "b": 4.082, "c": 10.468}, "minus_measured": {"volume": 2.2, "a": 0.106, "b": 0.087, "c": 0.476}, "volume_above_measured_percent": 8.5}, {"method": "MS2", "program": "VASP 6.6.1", "values": {"volume": 27.09, "a": 7.636, "b": 3.954, "c": 10.765}, "minus_measured": {"volume": 1.31, "a": -0.115, "b": -0.041, "c": 0.773}, "volume_above_measured_percent": 5.1}, {"method": "revTPSS", "program": "VASP 6.6.1", "values": {"volume": 26.86, "a": 7.699, "b": 3.97, "c": 10.547}, "minus_measured": {"volume": 1.08, "a": -0.052, "b": -0.025, "c": 0.555}, "volume_above_measured_percent": 4.2}, {"method": "r²SCAN", "program": "our DFT code", "values": {"volume": 27.25, "a": 7.812, "b": 4, "c": 10.463}, "minus_measured": {"volume": 1.47, "a": 0.061, "b": 0.005, "c": 0.471}, "volume_above_measured_percent": 5.7, "vCPU_hours": 0.15, "longest_run": "Our DFT code, r²SCAN relaxation (12 atoms, 120 k-points, 2 steps): 18 s on 16 vCPUs (Intel Xeon)"}, {"method": "r²SCAN", "program": "VASP 6.6.1", "values": {"volume": 27.09, "a": 7.821, "b": 4.001, "c": 10.388}, "minus_measured": {"volume": 1.31, "a": 0.07, "b": 0.006, "c": 0.396}, "volume_above_measured_percent": 5.1}, {"method": "r²SCAN", "program": "ABINIT 10.8.3", "values": {"volume": 27.01, "a": 7.937, "b": 4.012, "c": 10.18}, "minus_measured": {"volume": 1.23, "a": 0.186, "b": 0.017, "c": 0.188}, "volume_above_measured_percent": 4.8}, {"method": "r²SCAN+D3", "program": "our DFT code", "values": {"volume": 25.81, "a": 7.819, "b": 3.99, "c": 9.926}, "minus_measured": {"volume": 0.03, "a": 0.068, "b": -0.005, "c": -0.066}, "volume_above_measured_percent": 0.1, "vCPU_hours": 0.15, "longest_run": "Our DFT code, r²SCAN+D3 relaxation (12 atoms, 36 k-points, 11 steps): 18 s on 4 vCPUs (AMD EPYC)"}, {"method": "r²SCAN+D4", "program": "our DFT code", "values": {"volume": 26.09, "a": 7.832, "b": 3.994, "c": 10.006}, "minus_measured": {"volume": 0.31, "a": 0.081, "b": -0.001, "c": 0.014}, "volume_above_measured_percent": 1.2, "vCPU_hours": 0.15, "longest_run": "Our DFT code, r²SCAN+D4 relaxation (12 atoms, 36 k-points, 10 steps): 16 s on 4 vCPUs (AMD EPYC)"}, {"method": "r²SCAN+rVV10", "program": "our DFT code", "values": {"volume": 25.72, "a": 7.815, "b": 3.99, "c": 9.898}, "minus_measured": {"volume": -0.06, "a": 0.064, "b": -0.005, "c": -0.094}, "volume_above_measured_percent": -0.3, "vCPU_hours": 0.2, "longest_run": "Our DFT code, r²SCAN+rVV10 relaxation (12 atoms, 36 k-points, 9 steps): 18 s on 16 vCPUs (Intel Xeon)"}, {"method": "r²SCAN-L", "program": "VASP 6.6.1", "values": {"volume": 27.04, "a": 7.793, "b": 4.003, "c": 10.4}, "minus_measured": {"volume": 1.26, "a": 0.042, "b": 0.008, "c": 0.408}, "volume_above_measured_percent": 4.9}, {"method": "SCAN", "program": "VASP 6.6.1", "values": {"volume": 26.35, "a": 7.843, "b": 3.995, "c": 10.092}, "minus_measured": {"volume": 0.57, "a": 0.092, "b": 0.0, "c": 0.1}, "volume_above_measured_percent": 2.2}], "hybrid functionals": [{"method": "B3LYP", "program": "our DFT code", "caution": "Some of these results are doubtful; see the notes after them.", "values": {"volume": 34.15}, "minus_measured": {"volume": 8.37}, "volume_above_measured_percent": 32.5, "vCPU_hours": 0.71, "longest_run": "Our DFT code, B3LYP relaxation (12 atoms, 20 k-points, 12 steps): 64 s on 16 vCPUs (AMD EPYC)"}, {"method": "HSE06", "program": "our DFT code", "values": {"volume": 28.88, "a": 7.699, "b": 3.977, "c": 11.318}, "minus_measured": {"volume": 3.1, "a": -0.052, "b": -0.018, "c": 1.326}, "volume_above_measured_percent": 12.0, "vCPU_hours": 0.97, "longest_run": "Our DFT code, HSE06 relaxation (12 atoms, 20 k-points, 10 steps): 96 s on 16 vCPUs (Intel Xeon)"}, {"method": "HSE06", "program": "VASP 6.6.1", "values": {"volume": 28.3, "a": 7.815, "b": 3.991, "c": 10.888}, "minus_measured": {"volume": 2.52, "a": 0.064, "b": -0.004, "c": 0.896}, "volume_above_measured_percent": 9.8}, {"method": "HSE06+D3", "program": "our DFT code", "values": {"volume": 24.46, "a": 7.673, "b": 3.953, "c": 9.676}, "minus_measured": {"volume": -1.32, "a": -0.078, "b": -0.042, "c": -0.316}, "volume_above_measured_percent": -5.1, "vCPU_hours": 0.66, "longest_run": "Our DFT code, HSE06+D3 relaxation (12 atoms, 20 k-points, 8 steps): 60 s on 16 vCPUs (Intel Xeon)"}, {"method": "HSEsol", "program": "our DFT code", "values": {"volume": 25.84, "a": 7.66, "b": 3.948, "c": 10.253}, "minus_measured": {"volume": 0.06, "a": -0.091, "b": -0.047, "c": 0.261}, "volume_above_measured_percent": 0.2, "vCPU_hours": 1.4, "longest_run": "Our DFT code, HSEsol relaxation (12 atoms, 20 k-points, 9 steps): 3.4 min on 16 vCPUs (AMD EPYC)"}, {"method": "PBE0", "program": "our DFT code", "caution": "Some of these results are doubtful; see the notes after them.", "values": {"volume": 28.72, "a": 7.694, "b": 3.975, "c": 11.267}, "minus_measured": {"volume": 2.94, "a": -0.057, "b": -0.02, "c": 1.275}, "volume_above_measured_percent": 11.4, "vCPU_hours": 0.7, "longest_run": "Our DFT code, PBE0 relaxation (12 atoms, 20 k-points, 10 steps): 56 s on 16 vCPUs (AMD EPYC)"}, {"method": "r²SCAN0", "program": "our DFT code", "values": {"volume": 27.07, "a": 7.775, "b": 3.987, "c": 10.478}, "minus_measured": {"volume": 1.29, "a": 0.024, "b": -0.008, "c": 0.486}, "volume_above_measured_percent": 5.0, "vCPU_hours": 0.75, "longest_run": "Our DFT code, r²SCAN0 relaxation (12 atoms, 20 k-points, 6 steps): 1.8 min on 16 vCPUs (Intel Xeon)"}, {"method": "r²SCANh", "program": "our DFT code", "values": {"volume": 27.16, "a": 7.798, "b": 3.993, "c": 10.468}, "minus_measured": {"volume": 1.38, "a": 0.047, "b": -0.002, "c": 0.476}, "volume_above_measured_percent": 5.4, "vCPU_hours": 0.52, "longest_run": "Our DFT code, r²SCANh single point with band energies (12 atoms, 32 k-points, bands at 2 k-points): 49 s on 16 vCPUs (AMD EPYC)"}]}, "without_a_value": [{"methods": ["OFR2 in VASP"], "why": "Our set-up doesn't run it."}], "notes_on_the_results": {"notes_on_several_methods": [{"methods": ["AM05", "BLYP", "PBE", "revPBE", "RPBE", "B3LYP", "HSE06 in our DFT code", "PBE0"], "note": "Its relaxation moved far from the starting structure, so its bonding may differ from the real crystal's."}, {"methods": ["BLYP", "revPBE", "RPBE", "B3LYP"], "note": "Its layers, chains or molecules are all but unbound in this functional, so its volume probably depends on where the relaxation stopped."}]}}